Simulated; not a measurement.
{"formula": "Be3Al2Si6O18", "space_group": "P6/mcc", "property": "cell", "units": {"volume": "Å³ per atom", "a": "Å", "c": "Å"}, "notes": ["The measured volume is a single paper's, mostly at room temperature, and other papers' can differ from it by 1 or 2%.", "A calculated cell leaves out zero-point and thermal expansion, unless its method names them.", "The starting structure is a measured one from the Crystallography Open Database, with 58 atoms in the primitive cell.", "A method without structure_from relaxed the crystal itself. Its time sums all of its runs on this crystal, with any search of magnetic orders. A method with structure_from starts from that ground state, whose runs its time leaves out, and so does one with relaxed_again_from, which then relaxes the crystal by its own method. Runs on elements and free atoms, which many crystals share, are mostly left out too. Machines differ, so like runs' times can differ severalfold. K-points are counted before symmetry."], "measured": [{"quantity": "volume", "value": 11.63, "conditions": "at an unlisted temperature", "source": "Hazen et al., American Mineralogist 71, 977, 1986; COD 9001018"}, {"quantity": "a", "value": 9.208, "conditions": "at an unlisted temperature", "source": "Hazen et al., American Mineralogist 71, 977, 1986; COD 9001018"}, {"quantity": "c", "value": 9.188, "conditions": "at an unlisted temperature", "source": "Hazen et al., American Mineralogist 71, 977, 1986; COD 9001018"}], "calculated": {"the local density approximation": [{"method": "LDA", "program": "our DFT code", "values": {"volume": 11.49, "a": 9.157, "c": 9.18}, "minus_measured": {"volume": -0.14, "a": -0.051, "c": -0.008}, "volume_above_measured_percent": -1.2, "vCPU_hours": 0.41, "longest_run": "Our DFT code, LDA single point (58 atoms, 3×3×3 k-mesh, spin-polarised): 46 s on 4 vCPUs (Intel Xeon)"}], "GGAs": [{"method": "AM05", "program": "VASP 6.6.1", "values": {"volume": 11.84, "a": 9.258, "c": 9.254}, "minus_measured": {"volume": 0.21, "a": 0.05, "c": 0.066}, "volume_above_measured_percent": 1.8}, {"method": "BLYP", "program": "our DFT code", "values": {"volume": 12.13, "a": 9.347, "c": 9.295}, "minus_measured": {"volume": 0.5, "a": 0.139, "c": 0.107}, "volume_above_measured_percent": 4.2, "vCPU_hours": 0.42, "longest_run": "Our DFT code, BLYP relaxation (58 atoms, 3×3×3 k-mesh, 7 steps): 41 s on 16 vCPUs (AMD EPYC)"}, {"method": "PBE", "program": "our DFT code", "values": {"volume": 11.99, "a": 9.305, "c": 9.278}, "minus_measured": {"volume": 0.36, "a": 0.097, "c": 0.09}, "volume_above_measured_percent": 3.1, "vCPU_hours": 0.38, "longest_run": "Our DFT code, PBE relaxation (58 atoms, 3×3×3 k-mesh, 6 steps): 23 s on 16 vCPUs (AMD EPYC)"}, {"method": "PBEsol", "program": "our DFT code", "values": {"volume": 11.78, "a": 9.239, "c": 9.244}, "minus_measured": {"volume": 0.15, "a": 0.031, "c": 0.056}, "volume_above_measured_percent": 1.3, "vCPU_hours": 0.38, "longest_run": "Our DFT code, PBEsol relaxation (58 atoms, 3×3×3 k-mesh, 6 steps): 32 s on 16 vCPUs (Intel Xeon)"}, {"method": "revPBE", "program": "our DFT code", "values": {"volume": 12.17, "a": 9.356, "c": 9.314}, "minus_measured": {"volume": 0.54, "a": 0.148, "c": 0.126}, "volume_above_measured_percent": 4.7, "vCPU_hours": 0.54, "longest_run": "Our DFT code, revPBE relaxation (58 atoms, 3×3×3 k-mesh, 7 steps): 57 s on 16 vCPUs (AMD EPYC)"}, {"method": "RPBE", "program": "our DFT code", "values": {"volume": 12.23, "a": 9.373, "c": 9.323}, "minus_measured": {"volume": 0.6, "a": 0.165, "c": 0.135}, "volume_above_measured_percent": 5.1, "vCPU_hours": 0.4, "longest_run": "Our DFT code, RPBE relaxation (58 atoms, 3×3×3 k-mesh, 7 steps): 32 s on 16 vCPUs (AMD EPYC)"}, {"method": "PBEsol, at 300 K with vibrations, on the crystal relaxed again in that", "program": "Our DFT code; the learned potential PET-OMAD; the learned potential PET-MAD; the learned potential PET-OMat", "relaxed_again_from": "r²SCAN", "calculation": "quasi-harmonic phonons", "notes": ["Learned potentials only chose its wavevectors and screened its stability."], "values": {"volume": 11.86}, "details": {"volume": "and 11.78 without them"}, "minus_measured": {"volume": 0.23}, "vCPU_hours": 12, "longest_run": "Our DFT code, PBEsol single point (116 atoms, 12 k-points): 65 s on 16 vCPUs (AMD EPYC)"}], "GGAs with dispersion forces": [{"method": "BEEF-vdW", "program": "VASP 6.6.1", "values": {"volume": 11.99, "a": 9.315, "c": 9.255}, "minus_measured": {"volume": 0.36, "a": 0.107, "c": 0.067}, "volume_above_measured_percent": 3.1}, {"method": "optB86b-vdW", "program": "VASP 6.6.1", "values": {"volume": 11.9, "a": 9.279, "c": 9.253}, "minus_measured": {"volume": 0.27, "a": 0.071, "c": 0.065}, "volume_above_measured_percent": 2.3}, {"method": "optB88-vdW", "program": "VASP 6.6.1", "values": {"volume": 11.91, "a": 9.286, "c": 9.25}, "minus_measured": {"volume": 0.28, "a": 0.078, "c": 0.062}, "volume_above_measured_percent": 2.4}, {"method": "PBE+D3", "program": "our DFT code", "values": {"volume": 11.85, "a": 9.268, "c": 9.237}, "minus_measured": {"volume": 0.22, "a": 0.06, "c": 0.049}, "volume_above_measured_percent": 1.8, "vCPU_hours": 0.32, "longest_run": "Our DFT code, PBE+D3 relaxation (58 atoms, 3×3×3 k-mesh, 6 steps): 22 s on 16 vCPUs (AMD EPYC)"}, {"method": "rev-vdW-DF2", "program": "VASP 6.6.1", "values": {"volume": 11.9, "a": 9.281, "c": 9.255}, "minus_measured": {"volume": 0.27, "a": 0.073, "c": 0.067}, "volume_above_measured_percent": 2.3}, {"method": "revPBE+D3", "program": "our DFT code", "values": {"volume": 11.87, "a": 9.276, "c": 9.238}, "minus_measured": {"volume": 0.24, "a": 0.068, "c": 0.05}, "volume_above_measured_percent": 2.0, "vCPU_hours": 0.38, "longest_run": "Our DFT code, revPBE+D3 relaxation (58 atoms, 3×3×3 k-mesh, 6 steps): 34 s on 16 vCPUs (Intel Xeon)"}, {"method": "rVV10", "program": "VASP 6.6.1", "values": {"volume": 12.03, "a": 9.322, "c": 9.275}, "minus_measured": {"volume": 0.4, "a": 0.114, "c": 0.087}, "volume_above_measured_percent": 3.5}, {"method": "vdW-DF-cx", "program": "VASP 6.6.1", "values": {"volume": 11.89, "a": 9.273, "c": 9.26}, "minus_measured": {"volume": 0.26, "a": 0.065, "c": 0.072}, "volume_above_measured_percent": 2.2}, {"method": "vdW-DF2", "program": "VASP 6.6.1", "values": {"volume": 12.21, "a": 9.376, "c": 9.299}, "minus_measured": {"volume": 0.58, "a": 0.168, "c": 0.111}, "volume_above_measured_percent": 4.9}, {"method": "vdW-DF3-opt2", "program": "VASP 6.6.1", "values": {"volume": 11.86, "a": 9.269, "c": 9.247}, "minus_measured": {"volume": 0.23, "a": 0.061, "c": 0.059}, "volume_above_measured_percent": 2.0}], "meta-GGAs": [{"method": "LAK", "program": "VASP 6.6.1", "values": {"volume": 11.69, "a": 9.228, "c": 9.194}, "minus_measured": {"volume": 0.06, "a": 0.02, "c": 0.006}, "volume_above_measured_percent": 0.5}, {"method": "MS2", "program": "VASP 6.6.1", "values": {"volume": 11.66, "a": 9.209, "c": 9.204}, "minus_measured": {"volume": 0.03, "a": 0.001, "c": 0.016}, "volume_above_measured_percent": 0.2}, {"method": "revTPSS", "program": "VASP 6.6.1", "values": {"volume": 11.88, "a": 9.263, "c": 9.276}, "minus_measured": {"volume": 0.25, "a": 0.055, "c": 0.088}, "volume_above_measured_percent": 2.2}, {"method": "r²SCAN", "program": "our DFT code", "values": {"volume": 11.68, "a": 9.215, "c": 9.212}, "minus_measured": {"volume": 0.05, "a": 0.007, "c": 0.024}, "volume_above_measured_percent": 0.4, "vCPU_hours": 0.44, "longest_run": "Our DFT code, r²SCAN single point with band energies (58 atoms, 3×3×3 k-mesh, bands at 14 k-points): 32 s on 4 vCPUs (AMD EPYC)"}, {"method": "r²SCAN", "program": "VASP 6.6.1", "values": {"volume": 11.68, "a": 9.216, "c": 9.212}, "minus_measured": {"volume": 0.05, "a": 0.008, "c": 0.024}, "volume_above_measured_percent": 0.4}, {"method": "r²SCAN+D3", "program": "our DFT code", "values": {"volume": 11.62, "a": 9.2, "c": 9.193}, "minus_measured": {"volume": -0.01, "a": -0.008, "c": 0.005}, "volume_above_measured_percent": -0.1, "vCPU_hours": 0.55, "longest_run": "Our DFT code, r²SCAN+D3 single point with band energies (58 atoms, 3×3×3 k-mesh, bands at 40 k-points): 41 s on 16 vCPUs (Intel Xeon)"}, {"method": "r²SCAN+D4", "program": "our DFT code", "values": {"volume": 11.63, "a": 9.202, "c": 9.197}, "minus_measured": {"volume": 0.0, "a": -0.006, "c": 0.009}, "volume_above_measured_percent": 0.0, "vCPU_hours": 0.53, "longest_run": "Our DFT code, r²SCAN+D4 relaxation (58 atoms, 3×3×3 k-mesh, 4 steps): 45 s on 16 vCPUs (Intel Xeon)"}, {"method": "r²SCAN+rVV10", "program": "our DFT code", "values": {"volume": 11.64, "a": 9.204, "c": 9.201}, "minus_measured": {"volume": 0.01, "a": -0.004, "c": 0.013}, "volume_above_measured_percent": 0.1, "vCPU_hours": 0.54, "longest_run": "Our DFT code, r²SCAN+rVV10 relaxation (58 atoms, 3×3×3 k-mesh, 4 steps): 31 s on 16 vCPUs (AMD EPYC)"}, {"method": "SCAN", "program": "VASP 6.6.1", "values": {"volume": 11.61, "a": 9.197, "c": 9.193}, "minus_measured": {"volume": -0.02, "a": -0.011, "c": 0.005}, "volume_above_measured_percent": -0.2}, {"method": "r²SCAN, at 300 K with vibrations", "program": "Our DFT code; the learned potential PET-OMAD; the learned potential PET-MAD; the learned potential PET-OMat", "structure_from": "r²SCAN", "calculation": "quasi-harmonic phonons", "notes": ["Learned potentials only chose its wavevectors and screened its stability."], "values": {"volume": 11.76}, "details": {"volume": "and 11.68 without them"}, "minus_measured": {"volume": 0.13}, "vCPU_hours": 17, "longest_run": "Our DFT code, r²SCAN single point (116 atoms, 12 k-points): 1.9 min on 16 vCPUs (Intel Xeon)"}], "hybrid functionals": [{"method": "B3LYP", "program": "our DFT code", "values": {"volume": 11.8, "a": 9.256, "c": 9.221}, "minus_measured": {"volume": 0.17, "a": 0.048, "c": 0.033}, "volume_above_measured_percent": 1.4, "vCPU_hours": 3.6, "longest_run": "Our DFT code, B3LYP relaxation (58 atoms, 2×2×2 k-mesh, 4 steps): 8.9 min on 16 vCPUs (AMD EPYC)"}, {"method": "HSE06", "program": "our DFT code", "values": {"volume": 11.66, "a": 9.214, "c": 9.2}, "minus_measured": {"volume": 0.03, "a": 0.006, "c": 0.012}, "volume_above_measured_percent": 0.3, "vCPU_hours": 1.9, "longest_run": "Our DFT code, HSE06 relaxation (58 atoms, 2×2×2 k-mesh, 4 steps): 3.7 min on 16 vCPUs (AMD EPYC)"}, {"method": "HSE06+D3", "program": "our DFT code", "values": {"volume": 11.53, "a": 9.182, "c": 9.157}, "minus_measured": {"volume": -0.1, "a": -0.026, "c": -0.031}, "volume_above_measured_percent": -0.9, "vCPU_hours": 2.7, "longest_run": "Our DFT code, HSE06+D3 relaxation (58 atoms, 2×2×2 k-mesh, 6 steps): 5.2 min on 16 vCPUs (AMD EPYC)"}, {"method": "HSEsol", "program": "our DFT code", "values": {"volume": 11.52, "a": 9.168, "c": 9.176}, "minus_measured": {"volume": -0.11, "a": -0.04, "c": -0.012}, "volume_above_measured_percent": -1.0, "vCPU_hours": 2.8, "longest_run": "Our DFT code, HSEsol relaxation (58 atoms, 2×2×2 k-mesh, 4 steps): 7.2 min on 16 vCPUs (Intel Xeon)"}, {"method": "PBE0", "program": "our DFT code", "values": {"volume": 11.66, "a": 9.213, "c": 9.2}, "minus_measured": {"volume": 0.03, "a": 0.005, "c": 0.012}, "volume_above_measured_percent": 0.2, "vCPU_hours": 1.8, "longest_run": "Our DFT code, PBE0 relaxation (58 atoms, 2×2×2 k-mesh, 4 steps): 3.2 min on 16 vCPUs (AMD EPYC)"}, {"method": "r²SCAN0", "program": "our DFT code", "values": {"volume": 11.49, "a": 9.163, "c": 9.165}, "minus_measured": {"volume": -0.14, "a": -0.045, "c": -0.023}, "volume_above_measured_percent": -1.2, "vCPU_hours": 2.2, "longest_run": "Our DFT code, r²SCAN0 relaxation (58 atoms, 2×2×2 k-mesh, 4 steps): 4.0 min on 16 vCPUs (AMD EPYC)"}, {"method": "r²SCANh", "program": "our DFT code", "values": {"volume": 11.6, "a": 9.194, "c": 9.193}, "minus_measured": {"volume": -0.03, "a": -0.014, "c": 0.005}, "volume_above_measured_percent": -0.3, "vCPU_hours": 3.3, "longest_run": "Our DFT code, r²SCANh relaxation (58 atoms, 2×2×2 k-mesh, 4 steps): 8.0 min on 16 vCPUs (AMD EPYC)"}]}, "without_a_value": [{"methods": ["OFR2 in VASP"], "why": "Our set-up doesn't run it."}, {"methods": ["AFQMC on the volume, on r²SCAN in our DFT code"], "why": "Our set-up doesn't run it: Its cell has over 168 electrons to be walked, which is too many for the memory that a run is given here."}]}